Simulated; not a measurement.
{"formula": "SrSe", "space_group": "Fm-3m", "property": "cell", "units": {"volume": "Å³ per atom", "a": "Å"}, "notes": ["The measured volume is a single paper's, mostly at room temperature, and other papers' can differ from it by 1 or 2%.", "A calculated cell leaves out zero-point and thermal expansion, unless its method names them.", "The starting structure is a measured one from the Crystallography Open Database, with 2 atoms in the primitive cell.", "A method without structure_from relaxed the crystal itself. Its time sums all of its runs on this crystal, with any search of magnetic orders. A method with structure_from starts from that ground state, whose runs its time leaves out, and so does one with relaxed_again_from, which then relaxes the crystal by its own method. Runs on elements and free atoms, which many crystals share, are mostly left out too. Machines differ, so like runs' times can differ severalfold. K-points are counted before symmetry."], "measured": [{"quantity": "volume", "value": 30.23, "conditions": "at an unlisted temperature", "source": "Wyckoff, Crystal Structures, volume 1, 1963; COD 9008729"}, {"quantity": "a", "value": 6.23, "conditions": "at an unlisted temperature", "source": "Wyckoff, Crystal Structures, volume 1, 1963; COD 9008729"}], "calculated": {"the local density approximation": [{"method": "LDA", "program": "our DFT code", "values": {"volume": 28.7, "a": 6.123}, "minus_measured": {"volume": -1.53, "a": -0.107}, "volume_above_measured_percent": -5.0, "vCPU_hours": 0.014, "longest_run": "Our DFT code, LDA relaxation (2 atoms, 6×6×6 k-mesh, 4 steps): 6 s on 4 vCPUs (Intel Xeon)"}], "GGAs": [{"method": "AM05", "program": "VASP 6.6.1", "values": {"volume": 30.2, "a": 6.228}, "minus_measured": {"volume": -0.03, "a": -0.002}, "volume_above_measured_percent": -0.1}, {"method": "BLYP", "program": "our DFT code", "values": {"volume": 32.64, "a": 6.392}, "minus_measured": {"volume": 2.41, "a": 0.162}, "volume_above_measured_percent": 8.0, "vCPU_hours": 0.017, "longest_run": "Our DFT code, BLYP relaxation (2 atoms, 5×5×5 k-mesh, 5 steps): 6 s on 4 vCPUs (Intel Xeon)"}, {"method": "PBE", "program": "VASP 6.6.1", "values": {"volume": 31.28, "a": 6.302}, "minus_measured": {"volume": 1.05, "a": 0.072}, "volume_above_measured_percent": 3.5}, {"method": "PBE", "program": "our DFT code", "values": {"volume": 31.2, "a": 6.296}, "minus_measured": {"volume": 0.97, "a": 0.066}, "volume_above_measured_percent": 3.2, "vCPU_hours": 0.011, "longest_run": "Our DFT code, PBE relaxation (2 atoms, 5×5×5 k-mesh, 4 steps): 5 s on 4 vCPUs (Intel Xeon)"}, {"method": "PBEsol", "program": "our DFT code", "values": {"volume": 29.76, "a": 6.198}, "minus_measured": {"volume": -0.47, "a": -0.032}, "volume_above_measured_percent": -1.5, "vCPU_hours": 0.018, "longest_run": "Our DFT code, PBEsol single point (2 atoms, 5×5×5 k-mesh, spin-polarised): 4 s on 4 vCPUs (Intel Xeon)"}, {"method": "PBEsol", "program": "VASP 6.6.1", "values": {"volume": 29.82, "a": 6.202}, "minus_measured": {"volume": -0.41, "a": -0.028}, "volume_above_measured_percent": -1.3}, {"method": "revPBE", "program": "our DFT code", "values": {"volume": 32.18, "a": 6.362}, "minus_measured": {"volume": 1.95, "a": 0.132}, "volume_above_measured_percent": 6.5, "vCPU_hours": 0.013, "longest_run": "Our DFT code, revPBE single point (2 atoms, 5×5×5 k-mesh, spin-polarised): 3 s on 4 vCPUs (Intel Xeon)"}, {"method": "RPBE", "program": "our DFT code", "values": {"volume": 32.5, "a": 6.383}, "minus_measured": {"volume": 2.27, "a": 0.153}, "volume_above_measured_percent": 7.5, "vCPU_hours": 0.014, "longest_run": "Our DFT code, RPBE single point (2 atoms, 8×8×8 k-mesh): 3 s on 4 vCPUs (Intel Xeon)"}, {"method": "PBEsol, at 300 K with vibrations, on the crystal relaxed again in that", "program": "Our DFT code; the learned potential PET-OMAD; the learned potential PET-MAD; the learned potential PET-OMat", "relaxed_again_from": "r²SCAN+rVV10", "calculation": "quasi-harmonic phonons", "notes": ["Learned potentials only chose its wavevectors and screened its stability."], "values": {"volume": 30.17}, "details": {"volume": "and 29.76 without them"}, "minus_measured": {"volume": -0.06}, "vCPU_hours": 0.35, "longest_run": "Our DFT code, PBEsol single point (8 atoms, 112 k-points, 528 eV cutoff): 45 s on 4 vCPUs (Intel Xeon)"}], "GGAs with dispersion forces": [{"method": "BEEF-vdW", "program": "VASP 6.6.1", "values": {"volume": 31.89, "a": 6.343}, "minus_measured": {"volume": 1.66, "a": 0.113}, "volume_above_measured_percent": 5.5}, {"method": "optB86b-vdW", "program": "VASP 6.6.1", "values": {"volume": 30.35, "a": 6.239}, "minus_measured": {"volume": 0.12, "a": 0.009}, "volume_above_measured_percent": 0.4}, {"method": "optB88-vdW", "program": "VASP 6.6.1", "values": {"volume": 30.68, "a": 6.261}, "minus_measured": {"volume": 0.45, "a": 0.031}, "volume_above_measured_percent": 1.5}, {"method": "PBE+D3", "program": "our DFT code", "values": {"volume": 29.98, "a": 6.213}, "minus_measured": {"volume": -0.25, "a": -0.017}, "volume_above_measured_percent": -0.8, "vCPU_hours": 0.011, "longest_run": "Our DFT code, PBE+D3 relaxation (2 atoms, 5×5×5 k-mesh, 4 steps): 5 s on 4 vCPUs (Intel Xeon)"}, {"method": "rev-vdW-DF2", "program": "VASP 6.6.1", "values": {"volume": 30.43, "a": 6.244}, "minus_measured": {"volume": 0.2, "a": 0.014}, "volume_above_measured_percent": 0.7}, {"method": "revPBE+D3", "program": "our DFT code", "values": {"volume": 29.79, "a": 6.2}, "minus_measured": {"volume": -0.44, "a": -0.03}, "volume_above_measured_percent": -1.5, "vCPU_hours": 0.017, "longest_run": "Our DFT code, revPBE+D3 relaxation (2 atoms, 5×5×5 k-mesh, 4 steps): 4 s on 4 vCPUs (Intel Xeon)"}, {"method": "rVV10", "program": "VASP 6.6.1", "values": {"volume": 31.3, "a": 6.303}, "minus_measured": {"volume": 1.07, "a": 0.073}, "volume_above_measured_percent": 3.6}, {"method": "vdW-DF-cx", "program": "VASP 6.6.1", "values": {"volume": 30.06, "a": 6.219}, "minus_measured": {"volume": -0.17, "a": -0.011}, "volume_above_measured_percent": -0.6}, {"method": "vdW-DF2", "program": "VASP 6.6.1", "values": {"volume": 32.88, "a": 6.408}, "minus_measured": {"volume": 2.65, "a": 0.178}, "volume_above_measured_percent": 8.8}, {"method": "vdW-DF3-opt2", "program": "VASP 6.6.1", "values": {"volume": 30.2, "a": 6.228}, "minus_measured": {"volume": -0.03, "a": -0.002}, "volume_above_measured_percent": -0.1}], "meta-GGAs": [{"method": "LAK", "program": "VASP 6.6.1", "values": {"volume": 31.65, "a": 6.326}, "minus_measured": {"volume": 1.42, "a": 0.096}, "volume_above_measured_percent": 4.7}, {"method": "MS2", "program": "VASP 6.6.1", "values": {"volume": 30.61, "a": 6.256}, "minus_measured": {"volume": 0.38, "a": 0.026}, "volume_above_measured_percent": 1.3}, {"method": "OFR2", "program": "VASP 6.6.1", "values": {"volume": 29.87, "a": 6.205}, "minus_measured": {"volume": -0.36, "a": -0.025}, "volume_above_measured_percent": -1.2}, {"method": "revTPSS", "program": "VASP 6.6.1", "values": {"volume": 30.83, "a": 6.271}, "minus_measured": {"volume": 0.6, "a": 0.041}, "volume_above_measured_percent": 2.0}, {"method": "r²SCAN", "program": "our DFT code", "values": {"volume": 30.89, "a": 6.276}, "minus_measured": {"volume": 0.66, "a": 0.046}, "volume_above_measured_percent": 2.2, "vCPU_hours": 0.013, "longest_run": "Our DFT code, r²SCAN single point (2 atoms, 5×5×5 k-mesh, spin-polarised): 3 s on 4 vCPUs (Intel Xeon 6975P-C)"}, {"method": "r²SCAN", "program": "VASP 6.6.1", "values": {"volume": 30.88, "a": 6.275}, "minus_measured": {"volume": 0.65, "a": 0.045}, "volume_above_measured_percent": 2.2}, {"method": "r²SCAN", "program": "ABINIT 10.8.3", "values": {"volume": 30.87, "a": 6.274}, "minus_measured": {"volume": 0.64, "a": 0.044}, "volume_above_measured_percent": 2.1}, {"method": "r²SCAN+D3", "program": "our DFT code", "values": {"volume": 30.33, "a": 6.237}, "minus_measured": {"volume": 0.1, "a": 0.007}, "volume_above_measured_percent": 0.3, "vCPU_hours": 0.02, "longest_run": "Our DFT code, r²SCAN+D3 single point (2 atoms, 5×5×5 k-mesh, spin-polarised): 5 s on 4 vCPUs (Intel Xeon)"}, {"method": "r²SCAN+D4", "program": "our DFT code", "values": {"volume": 30.6, "a": 6.256}, "minus_measured": {"volume": 0.37, "a": 0.026}, "volume_above_measured_percent": 1.3, "vCPU_hours": 0.022, "longest_run": "Our DFT code, r²SCAN+D4 single point (2 atoms, 5×5×5 k-mesh, spin-polarised): 10 s on 4 vCPUs (Intel Xeon)"}, {"method": "r²SCAN+rVV10", "program": "our DFT code", "values": {"volume": 30.41, "a": 6.242}, "minus_measured": {"volume": 0.18, "a": 0.012}, "volume_above_measured_percent": 0.6, "vCPU_hours": 0.027, "longest_run": "Our DFT code, r²SCAN+rVV10 relaxation (2 atoms, 5×5×5 k-mesh, 4 steps): 12 s on 4 vCPUs (Intel Xeon)"}, {"method": "r²SCAN-L", "program": "VASP 6.6.1", "values": {"volume": 30.59, "a": 6.255}, "minus_measured": {"volume": 0.36, "a": 0.025}, "volume_above_measured_percent": 1.2}, {"method": "SCAN", "program": "VASP 6.6.1", "values": {"volume": 30.4, "a": 6.242}, "minus_measured": {"volume": 0.17, "a": 0.012}, "volume_above_measured_percent": 0.6}, {"method": "r²SCAN+rVV10, at 300 K with vibrations", "program": "Our DFT code; the learned potential PET-OMAD; the learned potential PET-MAD; the learned potential PET-OMat", "structure_from": "r²SCAN+rVV10", "calculation": "quasi-harmonic phonons", "notes": ["Learned potentials only chose its wavevectors and screened its stability."], "values": {"volume": 30.8}, "details": {"volume": "and 30.41 without them"}, "minus_measured": {"volume": 0.57}, "vCPU_hours": 3.2, "longest_run": "Our DFT code, r²SCAN+rVV10 single point (8 atoms, 60 k-points): 5.8 min on 4 vCPUs (Intel Xeon)"}], "hybrid functionals": [{"method": "B3LYP", "program": "our DFT code", "values": {"volume": 32.01, "a": 6.35}, "minus_measured": {"volume": 1.78, "a": 0.12}, "volume_above_measured_percent": 5.9, "vCPU_hours": 0.098, "longest_run": "Our DFT code, B3LYP relaxation (2 atoms, 5×5×5 k-mesh, 4 steps): 14 s on 16 vCPUs (Intel Xeon)"}, {"method": "HSE06", "program": "our DFT code", "values": {"volume": 30.89, "a": 6.276}, "minus_measured": {"volume": 0.66, "a": 0.046}, "volume_above_measured_percent": 2.2, "vCPU_hours": 0.11, "longest_run": "Our DFT code, HSE06 relaxation (2 atoms, 5×5×5 k-mesh, 2 steps): 18 s on 16 vCPUs (Intel Xeon)"}, {"method": "HSE06", "program": "VASP 6.6.1", "values": {"volume": 30.84, "a": 6.272}, "minus_measured": {"volume": 0.61, "a": 0.042}, "volume_above_measured_percent": 2.0}, {"method": "HSE06+D3", "program": "our DFT code", "values": {"volume": 29.23, "a": 6.161}, "minus_measured": {"volume": -1.0, "a": -0.069}, "volume_above_measured_percent": -3.3, "vCPU_hours": 0.11, "longest_run": "Our DFT code, r²SCAN+rVV10 relaxation (2 atoms, 5×5×5 k-mesh, 4 steps): 12 s on 4 vCPUs (Intel Xeon)"}, {"method": "HSEsol", "program": "our DFT code", "values": {"volume": 29.85, "a": 6.204}, "minus_measured": {"volume": -0.38, "a": -0.026}, "volume_above_measured_percent": -1.2, "vCPU_hours": 0.23, "longest_run": "Our DFT code, HSEsol relaxation (2 atoms, 5×5×5 k-mesh, 4 steps): 38 s on 16 vCPUs (Intel Xeon)"}, {"method": "PBE0", "program": "our DFT code", "values": {"volume": 30.78, "a": 6.268}, "minus_measured": {"volume": 0.55, "a": 0.038}, "volume_above_measured_percent": 1.8, "vCPU_hours": 0.09, "longest_run": "Our DFT code, PBE0 relaxation (2 atoms, 5×5×5 k-mesh, 3 steps): 14 s on 16 vCPUs (Intel Xeon)"}, {"method": "r²SCAN0", "program": "our DFT code", "values": {"volume": 30.65, "a": 6.259}, "minus_measured": {"volume": 0.42, "a": 0.029}, "volume_above_measured_percent": 1.4, "vCPU_hours": 0.079, "longest_run": "Our DFT code, r²SCAN0 relaxation (2 atoms, 5×5×5 k-mesh, 3 steps): 11 s on 16 vCPUs (Intel Xeon)"}, {"method": "r²SCANh", "program": "our DFT code", "values": {"volume": 30.78, "a": 6.268}, "minus_measured": {"volume": 0.55, "a": 0.038}, "volume_above_measured_percent": 1.8, "vCPU_hours": 0.14, "longest_run": "Our DFT code, r²SCANh relaxation (2 atoms, 5×5×5 k-mesh, 3 steps): 24 s on 16 vCPUs (Intel Xeon)"}], "quantum Monte Carlo and coupled clusters": [{"method": "AFQMC", "program": "Our DFT code; VASP 6.6.1", "structure_from": "r²SCAN+rVV10", "calculation": "AFQMC on the volume", "qualified_as": {"volume": "in a supercell of 8 atoms, carried to the infinite crystal by the RPA"}, "uncertainty_of_the_calculation": {"volume": 0.33}, "notes": ["Our DFT code calculated the energy by auxiliary-field quantum Monte Carlo (AFQMC) at 27.51, 30.41 and 33.61 Å³ per atom, in a supercell of 8 atoms at one k-point, with a basis made from PBEsol's orbitals. VASP carried it to the infinite crystal by the random-phase approximation (RPA) on Hartree–Fock orbitals."], "values": {"volume": 30.32}, "minus_measured": {"volume": 0.09}}]}}